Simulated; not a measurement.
{"formula": "ThO2", "space_group": "Fm-3m", "property": "heat capacity and entropy", "units": {"heat capacity": "J/(K·mol of atoms)", "standard entropy": "J/(K·mol of atoms)"}, "notes": ["A measured heat capacity is at constant pressure, and so tends to lie above one at constant volume. It also includes any share of the spins and of the conduction electrons.", "A measured entropy includes any share of the spins and of the conduction electrons, and what expansion adds, which a value at a fixed volume leaves out.", "The starting structure is a measured one from the Crystallography Open Database, with 3 atoms in the primitive cell.", "A method without structure_from relaxed the crystal itself. Its time sums all of its runs on this crystal, with any search of magnetic orders. A method with structure_from starts from that ground state, whose runs its time leaves out, and so does one with relaxed_again_from, which then relaxes the crystal by its own method. Runs on elements and free atoms, which many crystals share, are mostly left out too. Machines differ, so like runs' times can differ severalfold. K-points are counted before symmetry."], "measured": [{"quantity": "heat capacity", "value": 20.6, "conditions": "at 298.15 K", "source": "quoted by the CRC Handbook of Chemistry and Physics, 2000"}, {"quantity": "standard entropy", "value": 21.73, "conditions": "at 298.15 K", "source": "quoted by the CRC Handbook of Chemistry and Physics, 2000"}], "calculated": {"learned potentials": [{"method": "PET-MAD, quasi-harmonic to first order, at constant pressure, on a structure that the potential relaxed and DFT didn't, at 300 K", "program": "the learned potential PET-MAD", "relaxed_again_from": "r²SCAN", "calculation": "quasi-harmonic phonons in a learned potential", "values": {"heat capacity": 21.1}, "minus_measured": {"heat capacity": 0.5}, "vCPU_hours": 0.063, "longest_run": "The learned potential PET-MAD, relaxation, and quasi-harmonic phonons in supercells (3-atom unit cell): 40 s on 4 vCPUs (Intel Xeon)"}, {"method": "PET-OMat, quasi-harmonic to first order, at constant pressure, on a structure that the potential relaxed and DFT didn't, at 300 K", "program": "the learned potential PET-OMat", "relaxed_again_from": "r²SCAN", "calculation": "quasi-harmonic phonons in a learned potential", "values": {"heat capacity": 21.1}, "minus_measured": {"heat capacity": 0.5}, "vCPU_hours": 0.039, "longest_run": "The learned potential PET-OMat, relaxation, and quasi-harmonic phonons in supercells (3-atom unit cell): 27 s on 4 vCPUs (Intel Xeon)"}], "GGAs": [{"method": "PBEsol, quasi-harmonic to first order, at constant pressure, with the electrons' part, if any, at 300 K, on the crystal relaxed again in that", "program": "The DFT code; the learned potential PET-MAD; the learned potential PET-OMat", "relaxed_again_from": "r²SCAN", "calculation": "quasi-harmonic phonons", "notes": ["Learned potentials only chose its wavevectors and screened its stability."], "values": {"heat capacity": 20.8}, "minus_measured": {"heat capacity": 0.2}, "vCPU_hours": 0.41, "longest_run": "PBEsol single point (12 atoms, 4×4×4 k-mesh): 25 s on 4 vCPUs (Intel Xeon)"}], "meta-GGAs": [{"method": "r²SCAN, quasi-harmonic to first order, at constant pressure, with the electrons' part, if any, at 300 K", "program": "The DFT code; the learned potential PET-MAD; the learned potential PET-OMat", "structure_from": "r²SCAN", "calculation": "quasi-harmonic phonons", "notes": ["Learned potentials only chose its wavevectors and screened its stability."], "values": {"heat capacity": 20.9}, "minus_measured": {"heat capacity": 0.3}, "vCPU_hours": 0.43, "longest_run": "r²SCAN single point (12 atoms, 60 k-points): 26 s on 4 vCPUs (Intel Xeon)"}]}, "without_a_value": [{"methods": ["quasi-harmonic phonons in a learned potential (potential: PET-OMAD), on r²SCAN"]}]}